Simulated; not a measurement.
{"formula": "PbCrO4", "space_group": "P2_1/c", "property": "permittivity and refractive index", "units": {}, "notes": ["An index that is measured with visible or near-infrared light lies above its long-wavelength limit, and the more so the nearer the light is to the gap.", "The starting structure is a measured one from the Crystallography Open Database, with 24 atoms in the primitive cell.", "A method without structure_from relaxed the crystal itself. Its time sums all of its runs on this crystal, with any search of magnetic orders. A method with structure_from starts from that ground state, whose runs its time leaves out, and so does one with relaxed_again_from, which then relaxes the crystal by its own method. Runs on elements and free atoms, which many crystals share, are mostly left out too. Machines differ, so like runs' times can differ severalfold. K-points are counted before symmetry."], "measured": [{"quantity": "refractive index along b", "value": 2.37, "conditions": "for light polarised along b, for lithium light", "source": "quoted by Fleischer et al., U.S. Geological Survey Bulletin 1627, 1984", "remark": "In this crystal's measurements, a, b and c should be those of about 6.80, 7.44 and 8.73 Å. They haven't been renamed to suit the calculated cell, which may name its axes otherwise, as may the papers."}], "calculated": {"hybrid functionals": [{"method": "r²SCAN with independent particles and HSE06's gap, at 589 nm", "program": "dft", "structure_from": "r²SCAN", "calculation": "an absorption spectrum", "qualified_as": {"refractive index": "a mean over directions; where the measurement's wavelength isn't given"}, "values": {"refractive index": 2.47}, "vCPU_hours": 2.3, "longest_run": "r²SCAN single point with independent-particle optics (24 atoms, 48 k-points, 95 empty bands): 18 min on 4 vCPUs (Intel Xeon)", "time_is_shared_with": ["r²SCAN with independent particles and HSE06's gap, at long wavelengths"]}, {"method": "r²SCAN with independent particles and HSE06's gap, at long wavelengths", "program": "dft", "structure_from": "r²SCAN", "calculation": "an absorption spectrum", "qualified_as": {"refractive index": "a mean over directions; where the measurement's wavelength isn't given"}, "values": {"refractive index": 2.33}, "vCPU_hours": 2.3, "longest_run": "r²SCAN single point with independent-particle optics (24 atoms, 48 k-points, 95 empty bands): 18 min on 4 vCPUs (Intel Xeon)", "time_is_shared_with": ["r²SCAN with independent particles and HSE06's gap, at 589 nm"]}]}}